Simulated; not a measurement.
{"formula": "PbO2", "space_group": "P4_2/mnm", "property": "cell", "units": {"volume": "Å³ per atom", "a": "Å", "c": "Å"}, "notes": ["The measured volume is a single paper's, mostly at room temperature, and other papers' can differ from it by 1 or 2%.", "A calculated cell leaves out zero-point and thermal expansion, unless its method names them.", "The starting structure is a measured one from the Crystallography Open Database, with 6 atoms in the primitive cell.", "A method without structure_from relaxed the crystal itself. Its time sums all of its runs on this crystal, with any search of magnetic orders. A method with structure_from starts from that ground state, whose runs its time leaves out, and so does one with relaxed_again_from, which then relaxes the crystal by its own method. Runs on elements and free atoms, which many crystals share, are mostly left out too. Machines differ, so like runs' times can differ severalfold. K-points are counted before symmetry."], "measured": [{"quantity": "volume", "value": 13.88, "conditions": "at an unlisted temperature", "source": "Bolzan et al., Acta Crystallographica B, 1997; COD 9014175"}, {"quantity": "a", "value": 4.958, "conditions": "at an unlisted temperature", "source": "Bolzan et al., Acta Crystallographica B, 1997; COD 9014175"}, {"quantity": "c", "value": 3.388, "conditions": "at an unlisted temperature", "source": "Bolzan et al., Acta Crystallographica B, 1997; COD 9014175"}], "calculated": {"learned potentials": [{"method": "MACE-MPA-0 (a learned potential that was trained on PBE), at its own relaxed structure and not DFT's", "program": "UPET 0.3.1; MACE 0.3.16; ASE 3.30", "calculation": "a look by learned potentials", "values": {"volume": 14.87}, "minus_measured": {"volume": 0.99}, "vCPU_hours": 0.5, "longest_run": "The learned potentials MACE-MPA-0, PET-MAD, PET-OMat and PET-OMATPES, relaxation in each (64 atoms): 65 s on 4 vCPUs (Intel Xeon)", "time_is_shared_with": ["PET-MAD", "PET-OMATPES", "PET-OMat"]}, {"method": "PET-MAD (a learned potential that was trained on r²SCAN), at its own relaxed structure and not DFT's", "program": "UPET 0.3.1; MACE 0.3.16; ASE 3.30", "calculation": "a look by learned potentials", "values": {"volume": 14.17}, "minus_measured": {"volume": 0.29}, "vCPU_hours": 0.5, "longest_run": "The learned potentials MACE-MPA-0, PET-MAD, PET-OMat and PET-OMATPES, relaxation in each (64 atoms): 65 s on 4 vCPUs (Intel Xeon)", "time_is_shared_with": ["PET-OMATPES", "PET-OMat", "MACE-MPA-0"]}, {"method": "PET-OMat (a learned potential that was trained on PBE), at its own relaxed structure and not DFT's", "program": "UPET 0.3.1; MACE 0.3.16; ASE 3.30", "calculation": "a look by learned potentials", "values": {"volume": 14.85}, "minus_measured": {"volume": 0.97}, "vCPU_hours": 0.5, "longest_run": "The learned potentials MACE-MPA-0, PET-MAD, PET-OMat and PET-OMATPES, relaxation in each (64 atoms): 65 s on 4 vCPUs (Intel Xeon)", "time_is_shared_with": ["PET-MAD", "PET-OMATPES", "MACE-MPA-0"]}, {"method": "PET-OMATPES (a learned potential that was trained on r²SCAN), at its own relaxed structure and not DFT's", "program": "UPET 0.3.1; MACE 0.3.16; ASE 3.30", "calculation": "a look by learned potentials", "values": {"volume": 14.18}, "minus_measured": {"volume": 0.3}, "vCPU_hours": 0.5, "longest_run": "The learned potentials MACE-MPA-0, PET-MAD, PET-OMat and PET-OMATPES, relaxation in each (64 atoms): 65 s on 4 vCPUs (Intel Xeon)", "time_is_shared_with": ["PET-MAD", "PET-OMat", "MACE-MPA-0"]}], "the local density approximation": [{"method": "LDA", "program": "our DFT code", "values": {"volume": 13.77, "a": 4.936, "c": 3.39}, "minus_measured": {"volume": -0.11, "a": -0.022, "c": 0.002}, "volume_above_measured_percent": -0.8, "vCPU_hours": 0.071, "longest_run": "Our DFT code, LDA single point with band energies (6 atoms, 300 k-points, bands at 777 k-points): 15 s on 4 vCPUs (Intel Xeon)"}], "GGAs": [{"method": "AM05", "program": "VASP 6.6.1", "values": {"volume": 14.32, "a": 5.024, "c": 3.403}, "minus_measured": {"volume": 0.44, "a": 0.066, "c": 0.015}, "volume_above_measured_percent": 3.2}, {"method": "BLYP", "program": "our DFT code", "values": {"volume": 15.48, "a": 5.161, "c": 3.486}, "minus_measured": {"volume": 1.6, "a": 0.203, "c": 0.098}, "volume_above_measured_percent": 11.5, "vCPU_hours": 0.093, "longest_run": "Our DFT code, BLYP single point with band energies (6 atoms, 448 k-points, bands at 679 k-points): 17 s on 4 vCPUs (Intel Xeon)"}, {"method": "PBE", "program": "VASP 6.6.1", "values": {"volume": 14.87, "a": 5.089, "c": 3.445}, "minus_measured": {"volume": 0.99, "a": 0.131, "c": 0.057}, "volume_above_measured_percent": 7.1}, {"method": "PBE", "program": "our DFT code", "values": {"volume": 14.81, "a": 5.082, "c": 3.44}, "minus_measured": {"volume": 0.93, "a": 0.124, "c": 0.052}, "volume_above_measured_percent": 6.7, "vCPU_hours": 0.081, "longest_run": "Our DFT code, PBE single point with band energies (6 atoms, 504 k-points, bands at 721 k-points): 17 s on 4 vCPUs (Intel Xeon)"}, {"method": "PBEsol", "program": "our DFT code", "values": {"volume": 14.2, "a": 4.998, "c": 3.409}, "minus_measured": {"volume": 0.32, "a": 0.04, "c": 0.021}, "volume_above_measured_percent": 2.3, "vCPU_hours": 0.094, "longest_run": "Our DFT code, PBEsol single point with band energies (6 atoms, 504 k-points, bands at 250 k-points): 9 s on 4 vCPUs (Intel Xeon)"}, {"method": "PBEsol", "program": "VASP 6.6.1", "values": {"volume": 14.25, "a": 5.006, "c": 3.412}, "minus_measured": {"volume": 0.37, "a": 0.048, "c": 0.024}, "volume_above_measured_percent": 2.6}, {"method": "revPBE", "program": "our DFT code", "values": {"volume": 15.16, "a": 5.138, "c": 3.446}, "minus_measured": {"volume": 1.28, "a": 0.18, "c": 0.058}, "volume_above_measured_percent": 9.2, "vCPU_hours": 0.082, "longest_run": "Our DFT code, revPBE single point with band energies (6 atoms, 504 k-points, bands at 701 k-points): 16 s on 4 vCPUs (Intel Xeon)"}, {"method": "RPBE", "program": "our DFT code", "values": {"volume": 15.3, "a": 5.159, "c": 3.45}, "minus_measured": {"volume": 1.42, "a": 0.201, "c": 0.062}, "volume_above_measured_percent": 10.2, "vCPU_hours": 0.088, "longest_run": "Our DFT code, RPBE single point with band energies (6 atoms, 504 k-points, bands at 701 k-points): 17 s on 4 vCPUs (Intel Xeon)"}], "GGAs with dispersion forces": [{"method": "BEEF-vdW", "program": "VASP 6.6.1", "values": {"volume": 15.1, "a": 5.112, "c": 3.467}, "minus_measured": {"volume": 1.22, "a": 0.154, "c": 0.079}, "volume_above_measured_percent": 8.8}, {"method": "optB86b-vdW", "program": "VASP 6.6.1", "values": {"volume": 14.51, "a": 5.026, "c": 3.445}, "minus_measured": {"volume": 0.63, "a": 0.068, "c": 0.057}, "volume_above_measured_percent": 4.5}, {"method": "optB88-vdW", "program": "VASP 6.6.1", "values": {"volume": 14.69, "a": 5.045, "c": 3.463}, "minus_measured": {"volume": 0.81, "a": 0.087, "c": 0.075}, "volume_above_measured_percent": 5.8}, {"method": "PBE+D3", "program": "our DFT code", "values": {"volume": 14.49, "a": 5.029, "c": 3.439}, "minus_measured": {"volume": 0.61, "a": 0.071, "c": 0.051}, "volume_above_measured_percent": 4.4, "vCPU_hours": 0.08, "longest_run": "Our DFT code, PBE+D3 single point with band energies (6 atoms, 504 k-points, bands at 743 k-points): 15 s on 4 vCPUs (Intel Xeon)"}, {"method": "rev-vdW-DF2", "program": "VASP 6.6.1", "values": {"volume": 14.57, "a": 5.034, "c": 3.448}, "minus_measured": {"volume": 0.69, "a": 0.076, "c": 0.06}, "volume_above_measured_percent": 4.9}, {"method": "revPBE+D3", "program": "our DFT code", "values": {"volume": 14.53, "a": 5.031, "c": 3.444}, "minus_measured": {"volume": 0.65, "a": 0.073, "c": 0.056}, "volume_above_measured_percent": 4.7, "vCPU_hours": 0.092, "longest_run": "Our DFT code, revPBE+D3 single point with band energies (6 atoms, 504 k-points, bands at 743 k-points): 17 s on 4 vCPUs (Intel Xeon)"}, {"method": "rVV10", "program": "VASP 6.6.1", "values": {"volume": 15.03, "a": 5.077, "c": 3.5}, "minus_measured": {"volume": 1.15, "a": 0.119, "c": 0.112}, "volume_above_measured_percent": 8.3}, {"method": "vdW-DF-cx", "program": "VASP 6.6.1", "values": {"volume": 14.35, "a": 5.008, "c": 3.432}, "minus_measured": {"volume": 0.47, "a": 0.05, "c": 0.044}, "volume_above_measured_percent": 3.4}, {"method": "vdW-DF2", "program": "VASP 6.6.1", "values": {"volume": 15.86, "a": 5.176, "c": 3.552}, "minus_measured": {"volume": 1.98, "a": 0.218, "c": 0.164}, "volume_above_measured_percent": 14.3}, {"method": "vdW-DF3-opt2", "program": "VASP 6.6.1", "values": {"volume": 14.49, "a": 5.024, "c": 3.446}, "minus_measured": {"volume": 0.61, "a": 0.066, "c": 0.058}, "volume_above_measured_percent": 4.4}], "meta-GGAs": [{"method": "LAK", "program": "VASP 6.6.1", "values": {"volume": 14.59, "a": 5.038, "c": 3.451}, "minus_measured": {"volume": 0.71, "a": 0.08, "c": 0.063}, "volume_above_measured_percent": 5.1}, {"method": "MS2", "program": "VASP 6.6.1", "values": {"volume": 14.2, "a": 5.003, "c": 3.403}, "minus_measured": {"volume": 0.32, "a": 0.045, "c": 0.015}, "volume_above_measured_percent": 2.3}, {"method": "revTPSS", "program": "VASP 6.6.1", "values": {"volume": 14.45, "a": 5.03, "c": 3.427}, "minus_measured": {"volume": 0.57, "a": 0.072, "c": 0.039}, "volume_above_measured_percent": 4.1}, {"method": "r²SCAN", "program": "our DFT code", "values": {"volume": 14.1, "a": 4.985, "c": 3.405}, "minus_measured": {"volume": 0.22, "a": 0.027, "c": 0.017}, "volume_above_measured_percent": 1.6, "vCPU_hours": 0.087, "longest_run": "Our DFT code, r²SCAN single point with density of states (6 atoms, 250 k-points, 2,000-point k-mesh for the density of states): 20 s on 4 vCPUs (AMD EPYC 7R43)"}, {"method": "r²SCAN", "program": "VASP 6.6.1", "values": {"volume": 14.16, "a": 4.993, "c": 3.407}, "minus_measured": {"volume": 0.28, "a": 0.035, "c": 0.019}, "volume_above_measured_percent": 2.0}, {"method": "r²SCAN", "program": "ABINIT 10.8.3", "values": {"volume": 14.21, "a": 4.999, "c": 3.413}, "minus_measured": {"volume": 0.33, "a": 0.041, "c": 0.025}, "volume_above_measured_percent": 2.4}, {"method": "r²SCAN+D3", "program": "our DFT code", "values": {"volume": 13.98, "a": 4.966, "c": 3.402}, "minus_measured": {"volume": 0.1, "a": 0.008, "c": 0.014}, "volume_above_measured_percent": 0.7, "vCPU_hours": 0.12, "longest_run": "Our DFT code, r²SCAN+D3 single point (6 atoms, 980 k-points): 12 s on 4 vCPUs (Intel Xeon)"}, {"method": "r²SCAN+D4", "program": "our DFT code", "values": {"volume": 14.0, "a": 4.969, "c": 3.403}, "minus_measured": {"volume": 0.12, "a": 0.011, "c": 0.015}, "volume_above_measured_percent": 0.9, "vCPU_hours": 0.1, "longest_run": "Our DFT code, r²SCAN+D4 single point (6 atoms, 980 k-points): 11 s on 4 vCPUs (Intel Xeon)"}, {"method": "r²SCAN+rVV10", "program": "our DFT code", "values": {"volume": 13.96, "a": 4.958, "c": 3.406}, "minus_measured": {"volume": 0.08, "a": 0.0, "c": 0.018}, "volume_above_measured_percent": 0.5, "vCPU_hours": 0.13, "longest_run": "Our DFT code, r²SCAN+rVV10 relaxation (6 atoms, 192 k-points, 6 steps): 11 s on 4 vCPUs (Intel Xeon)"}, {"method": "SCAN", "program": "VASP 6.6.1", "values": {"volume": 14.13, "a": 4.989, "c": 3.407}, "minus_measured": {"volume": 0.25, "a": 0.031, "c": 0.019}, "volume_above_measured_percent": 1.8}], "hybrid functionals": [{"method": "B3LYP", "program": "our DFT code", "values": {"volume": 14.42, "a": 5.04, "c": 3.406}, "minus_measured": {"volume": 0.54, "a": 0.082, "c": 0.018}, "volume_above_measured_percent": 3.9, "vCPU_hours": 0.55, "longest_run": "Our DFT code, B3LYP relaxation (6 atoms, 128 k-points, 6 steps): 44 s on 16 vCPUs (AMD EPYC)"}, {"method": "HSE06", "program": "our DFT code", "values": {"volume": 13.87, "a": 4.977, "c": 3.359}, "minus_measured": {"volume": -0.01, "a": 0.019, "c": -0.029}, "volume_above_measured_percent": -0.1, "vCPU_hours": 0.38, "longest_run": "Our DFT code, HSE06 relaxation (6 atoms, 128 k-points, 6 steps): 17 s on 16 vCPUs (AMD EPYC)"}, {"method": "HSE06", "program": "VASP 6.6.1", "values": {"volume": 13.78, "a": 4.971, "c": 3.346}, "minus_measured": {"volume": -0.1, "a": 0.013, "c": -0.042}, "volume_above_measured_percent": -0.7}, {"method": "HSE06+D3", "program": "our DFT code", "values": {"volume": 13.56, "a": 4.926, "c": 3.354}, "minus_measured": {"volume": -0.32, "a": -0.032, "c": -0.034}, "volume_above_measured_percent": -2.3, "vCPU_hours": 0.35, "longest_run": "Our DFT code, HSE06 single point with band energies (6 atoms, 250 k-points, bands at 8 k-points): 19 s on 16 vCPUs (Intel Xeon)"}, {"method": "HSEsol", "program": "our DFT code", "values": {"volume": 13.52, "a": 4.923, "c": 3.347}, "minus_measured": {"volume": -0.36, "a": -0.035, "c": -0.041}, "volume_above_measured_percent": -2.6, "vCPU_hours": 0.54, "longest_run": "Our DFT code, HSEsol relaxation (6 atoms, 128 k-points, 5 steps): 39 s on 16 vCPUs (AMD EPYC)"}, {"method": "PBE0", "program": "our DFT code", "values": {"volume": 13.85, "a": 4.973, "c": 3.358}, "minus_measured": {"volume": -0.03, "a": 0.015, "c": -0.03}, "volume_above_measured_percent": -0.3, "vCPU_hours": 0.4, "longest_run": "Our DFT code, PBE0 relaxation (6 atoms, 128 k-points, 6 steps): 27 s on 16 vCPUs (Intel Xeon)"}, {"method": "r²SCAN0", "program": "our DFT code", "values": {"volume": 13.53, "a": 4.926, "c": 3.346}, "minus_measured": {"volume": -0.35, "a": -0.032, "c": -0.042}, "volume_above_measured_percent": -2.5, "vCPU_hours": 0.37, "longest_run": "Our DFT code, r²SCAN0 relaxation (6 atoms, 128 k-points, 6 steps): 31 s on 16 vCPUs (AMD EPYC)"}, {"method": "r²SCANh", "program": "our DFT code", "values": {"volume": 13.86, "a": 4.959, "c": 3.382}, "minus_measured": {"volume": -0.02, "a": 0.001, "c": -0.006}, "volume_above_measured_percent": -0.1, "vCPU_hours": 0.32, "longest_run": "Our DFT code, r²SCANh relaxation (6 atoms, 128 k-points, 7 steps): 28 s on 16 vCPUs (AMD EPYC)"}]}, "without_a_value": [{"methods": ["r²SCAN-L in VASP"], "why": "Our set-up doesn't run it."}, {"methods": ["OFR2 in VASP"], "why": "Our set-up doesn't run it."}]}